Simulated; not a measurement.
{"formula": "Pb3O4", "space_group": "P4_2/mbc", "property": "cell", "units": {"volume": "Å³ per atom", "a": "Å", "c": "Å"}, "notes": ["The measured volume is a single paper's, mostly at room temperature, and other papers' can differ from it by 1 or 2%.", "A calculated cell leaves out zero-point and thermal expansion, unless its method names them.", "The starting structure is a measured one from the Crystallography Open Database, with 28 atoms in the primitive cell.", "A method without structure_from relaxed the crystal itself. Its time sums all of its runs on this crystal, with any search of magnetic orders. A method with structure_from starts from that ground state, whose runs its time leaves out, and so does one with relaxed_again_from, which then relaxes the crystal by its own method. Runs on elements and free atoms, which many crystals share, are mostly left out too. Machines differ, so like runs' times can differ severalfold. K-points are counted before symmetry."], "measured": [{"quantity": "volume", "value": 18.2, "conditions": "at 293 K", "source": "Gavarri and Weigel, Journal of Solid State Chemistry, 1975; COD 9012124"}, {"quantity": "a", "value": 8.811, "conditions": "at 293 K", "source": "Gavarri and Weigel, Journal of Solid State Chemistry, 1975; COD 9012124"}, {"quantity": "c", "value": 6.563, "conditions": "at 293 K", "source": "Gavarri and Weigel, Journal of Solid State Chemistry, 1975; COD 9012124"}], "calculated": {"the local density approximation": [{"method": "LDA", "program": "our DFT code", "values": {"volume": 17.84, "a": 8.7, "c": 6.601}, "minus_measured": {"volume": -0.36, "a": -0.111, "c": 0.038}, "volume_above_measured_percent": -1.9, "vCPU_hours": 0.15, "longest_run": "Our DFT code, LDA single point with band energies (28 atoms, 24 k-points, bands at 22 k-points): 33 s on 4 vCPUs (Intel Xeon)"}], "GGAs": [{"method": "AM05", "program": "VASP 6.6.1", "values": {"volume": 19.04, "a": 8.925, "c": 6.692}, "minus_measured": {"volume": 0.84, "a": 0.114, "c": 0.129}, "volume_above_measured_percent": 4.6}, {"method": "BLYP", "program": "our DFT code", "values": {"volume": 21.02, "a": 9.24, "c": 6.893}, "minus_measured": {"volume": 2.82, "a": 0.429, "c": 0.33}, "volume_above_measured_percent": 15.5, "vCPU_hours": 0.23, "longest_run": "Our DFT code, BLYP relaxation (28 atoms, 16 k-points, 7 steps): 63 s on 4 vCPUs (Intel Xeon)"}, {"method": "PBE", "program": "VASP 6.6.1", "values": {"volume": 19.84, "a": 9.049, "c": 6.784}, "minus_measured": {"volume": 1.64, "a": 0.238, "c": 0.221}, "volume_above_measured_percent": 9.0}, {"method": "PBE", "program": "our DFT code", "values": {"volume": 19.78, "a": 9.04, "c": 6.775}, "minus_measured": {"volume": 1.58, "a": 0.229, "c": 0.212}, "volume_above_measured_percent": 8.7, "vCPU_hours": 0.12, "longest_run": "Our DFT code, PBE single point (28 atoms, 72 k-points): 24 s on 4 vCPUs (AMD EPYC)"}, {"method": "PBEsol", "program": "our DFT code", "values": {"volume": 18.59, "a": 8.835, "c": 6.67}, "minus_measured": {"volume": 0.39, "a": 0.024, "c": 0.107}, "volume_above_measured_percent": 2.2, "vCPU_hours": 0.14, "longest_run": "Our DFT code, PBEsol relaxation (28 atoms, 16 k-points, 6 steps): 53 s on 4 vCPUs (Intel Xeon)"}, {"method": "PBEsol", "program": "VASP 6.6.1", "values": {"volume": 18.66, "a": 8.844, "c": 6.679}, "minus_measured": {"volume": 0.46, "a": 0.033, "c": 0.116}, "volume_above_measured_percent": 2.5}, {"method": "revPBE", "program": "our DFT code", "values": {"volume": 20.56, "a": 9.182, "c": 6.829}, "minus_measured": {"volume": 2.36, "a": 0.371, "c": 0.266}, "volume_above_measured_percent": 13.0, "vCPU_hours": 0.13, "longest_run": "Our DFT code, revPBE single point (28 atoms, 72 k-points): 25 s on 4 vCPUs (AMD EPYC)"}, {"method": "RPBE", "program": "our DFT code", "values": {"volume": 20.85, "a": 9.232, "c": 6.848}, "minus_measured": {"volume": 2.65, "a": 0.421, "c": 0.285}, "volume_above_measured_percent": 14.6, "vCPU_hours": 0.16, "longest_run": "Our DFT code, RPBE single point (28 atoms, 72 k-points): 56 s on 4 vCPUs (Intel Xeon)"}], "GGAs with dispersion forces": [{"method": "BEEF-vdW", "program": "VASP 6.6.1", "values": {"volume": 20.26, "a": 9.122, "c": 6.819}, "minus_measured": {"volume": 2.06, "a": 0.311, "c": 0.256}, "volume_above_measured_percent": 11.4}, {"method": "optB86b-vdW", "program": "VASP 6.6.1", "values": {"volume": 18.86, "a": 8.875, "c": 6.705}, "minus_measured": {"volume": 0.66, "a": 0.064, "c": 0.142}, "volume_above_measured_percent": 3.7}, {"method": "optB88-vdW", "program": "VASP 6.6.1", "values": {"volume": 19.16, "a": 8.921, "c": 6.74}, "minus_measured": {"volume": 0.96, "a": 0.11, "c": 0.177}, "volume_above_measured_percent": 5.3}, {"method": "PBE+D3", "program": "our DFT code", "values": {"volume": 18.93, "a": 8.883, "c": 6.719}, "minus_measured": {"volume": 0.73, "a": 0.072, "c": 0.156}, "volume_above_measured_percent": 4.1, "vCPU_hours": 0.12, "longest_run": "Our DFT code, PBE+D3 single point (28 atoms, 72 k-points): 24 s on 4 vCPUs (AMD EPYC)"}, {"method": "rev-vdW-DF2", "program": "VASP 6.6.1", "values": {"volume": 19.03, "a": 8.904, "c": 6.721}, "minus_measured": {"volume": 0.83, "a": 0.093, "c": 0.158}, "volume_above_measured_percent": 4.6}, {"method": "revPBE+D3", "program": "our DFT code", "values": {"volume": 18.9, "a": 8.877, "c": 6.717}, "minus_measured": {"volume": 0.7, "a": 0.066, "c": 0.154}, "volume_above_measured_percent": 3.9, "vCPU_hours": 0.21, "longest_run": "Our DFT code, revPBE+D3 single point (28 atoms, 16 k-points, spin-polarised): 57 s on 4 vCPUs (Intel Xeon)"}, {"method": "rVV10", "program": "VASP 6.6.1", "values": {"volume": 19.44, "a": 8.942, "c": 6.81}, "minus_measured": {"volume": 1.24, "a": 0.131, "c": 0.247}, "volume_above_measured_percent": 6.9}, {"method": "vdW-DF-cx", "program": "VASP 6.6.1", "values": {"volume": 18.6, "a": 8.834, "c": 6.676}, "minus_measured": {"volume": 0.4, "a": 0.023, "c": 0.113}, "volume_above_measured_percent": 2.2}, {"method": "vdW-DF2", "program": "VASP 6.6.1", "values": {"volume": 20.96, "a": 9.192, "c": 6.945}, "minus_measured": {"volume": 2.76, "a": 0.381, "c": 0.382}, "volume_above_measured_percent": 15.2}, {"method": "vdW-DF3-opt2", "program": "VASP 6.6.1", "values": {"volume": 18.9, "a": 8.884, "c": 6.706}, "minus_measured": {"volume": 0.7, "a": 0.073, "c": 0.143}, "volume_above_measured_percent": 3.9}], "meta-GGAs": [{"method": "LAK", "program": "VASP 6.6.1", "values": {"volume": 19.61, "a": 9.026, "c": 6.738}, "minus_measured": {"volume": 1.41, "a": 0.215, "c": 0.175}, "volume_above_measured_percent": 7.7}, {"method": "MS2", "program": "VASP 6.6.1", "values": {"volume": 18.57, "a": 8.844, "c": 6.648}, "minus_measured": {"volume": 0.37, "a": 0.033, "c": 0.085}, "volume_above_measured_percent": 2.1}, {"method": "revTPSS", "program": "VASP 6.6.1", "values": {"volume": 18.93, "a": 8.898, "c": 6.696}, "minus_measured": {"volume": 0.73, "a": 0.087, "c": 0.133}, "volume_above_measured_percent": 4.0}, {"method": "r²SCAN", "program": "our DFT code", "values": {"volume": 18.76, "a": 8.902, "c": 6.631}, "minus_measured": {"volume": 0.56, "a": 0.091, "c": 0.068}, "volume_above_measured_percent": 3.1, "vCPU_hours": 0.24, "longest_run": "Our DFT code, r²SCAN single point (28 atoms, 16 k-points, spin-polarised): 48 s on 4 vCPUs (Intel Xeon Platinum 8259CL)"}, {"method": "r²SCAN", "program": "VASP 6.6.1", "values": {"volume": 18.83, "a": 8.912, "c": 6.638}, "minus_measured": {"volume": 0.63, "a": 0.101, "c": 0.075}, "volume_above_measured_percent": 3.5}, {"method": "r²SCAN", "program": "ABINIT 10.8.3", "values": {"volume": 18.86, "a": 8.912, "c": 6.65}, "minus_measured": {"volume": 0.66, "a": 0.101, "c": 0.087}, "volume_above_measured_percent": 3.7}, {"method": "r²SCAN+D3", "program": "our DFT code", "values": {"volume": 18.42, "a": 8.835, "c": 6.606}, "minus_measured": {"volume": 0.22, "a": 0.024, "c": 0.043}, "volume_above_measured_percent": 1.2, "vCPU_hours": 0.25, "longest_run": "Our DFT code, r²SCAN+D3 single point (28 atoms, 16 k-points, spin-polarised): 69 s on 4 vCPUs (Intel Xeon)"}, {"method": "r²SCAN+D4", "program": "our DFT code", "values": {"volume": 18.84, "a": 8.939, "c": 6.601}, "minus_measured": {"volume": 0.64, "a": 0.128, "c": 0.038}, "volume_above_measured_percent": 3.5, "vCPU_hours": 0.24, "longest_run": "Our DFT code, r²SCAN+D4 single point (28 atoms, 16 k-points, spin-polarised): 67 s on 4 vCPUs (Intel Xeon)"}, {"method": "r²SCAN+rVV10", "program": "our DFT code", "values": {"volume": 18.3, "a": 8.815, "c": 6.596}, "minus_measured": {"volume": 0.1, "a": 0.004, "c": 0.033}, "volume_above_measured_percent": 0.6, "vCPU_hours": 0.19, "longest_run": "Our DFT code, r²SCAN+rVV10 single point (28 atoms, 16 k-points, spin-polarised): 24 s on 4 vCPUs (AMD EPYC)"}, {"method": "SCAN", "program": "VASP 6.6.1", "values": {"volume": 18.59, "a": 8.852, "c": 6.645}, "minus_measured": {"volume": 0.39, "a": 0.041, "c": 0.082}, "volume_above_measured_percent": 2.2}], "hybrid functionals": [{"method": "B3LYP", "program": "our DFT code", "values": {"volume": 19.89, "a": 9.101, "c": 6.724}, "minus_measured": {"volume": 1.69, "a": 0.29, "c": 0.161}, "volume_above_measured_percent": 9.3, "vCPU_hours": 1.6, "longest_run": "Our DFT code, B3LYP single point with band energies (28 atoms, 36 k-points, bands at 1 k-point): 1.8 min on 32 vCPUs (AMD EPYC)"}, {"method": "HSE06", "program": "our DFT code", "values": {"volume": 18.88, "a": 8.944, "c": 6.609}, "minus_measured": {"volume": 0.68, "a": 0.133, "c": 0.046}, "volume_above_measured_percent": 3.8, "vCPU_hours": 0.64, "longest_run": "Our DFT code, HSE06 relaxation (28 atoms, 3×3×3 k-mesh, 5 steps): 62 s on 16 vCPUs (AMD EPYC)"}, {"method": "HSE06", "program": "VASP 6.6.1", "values": {"volume": 18.88, "a": 8.951, "c": 6.599}, "minus_measured": {"volume": 0.68, "a": 0.14, "c": 0.036}, "volume_above_measured_percent": 3.8}, {"method": "HSE06+D3", "program": "our DFT code", "values": {"volume": 17.94, "a": 8.758, "c": 6.548}, "minus_measured": {"volume": -0.26, "a": -0.053, "c": -0.015}, "volume_above_measured_percent": -1.4, "vCPU_hours": 0.72, "longest_run": "Our DFT code, HSE06+D3 relaxation (28 atoms, 3×3×3 k-mesh, 6 steps): 75 s on 16 vCPUs (AMD EPYC)"}, {"method": "HSEsol", "program": "our DFT code", "values": {"volume": 18.15, "a": 8.809, "c": 6.551}, "minus_measured": {"volume": -0.05, "a": -0.002, "c": -0.012}, "volume_above_measured_percent": -0.2, "vCPU_hours": 1.9, "longest_run": "Our DFT code, HSEsol relaxation (28 atoms, 3×3×3 k-mesh, 5 steps): 4.7 min on 16 vCPUs (AMD EPYC)"}, {"method": "PBE0", "program": "our DFT code", "values": {"volume": 18.85, "a": 8.939, "c": 6.605}, "minus_measured": {"volume": 0.65, "a": 0.128, "c": 0.042}, "volume_above_measured_percent": 3.6, "vCPU_hours": 0.69, "longest_run": "Our DFT code, PBE0 relaxation (28 atoms, 3×3×3 k-mesh, 5 steps): 75 s on 16 vCPUs (AMD EPYC)"}, {"method": "r²SCAN0", "program": "our DFT code", "values": {"volume": 18.35, "a": 8.867, "c": 6.534}, "minus_measured": {"volume": 0.15, "a": 0.056, "c": -0.029}, "volume_above_measured_percent": 0.8, "vCPU_hours": 0.74, "longest_run": "Our DFT code, r²SCAN0 relaxation (28 atoms, 3×3×3 k-mesh, 6 steps): 93 s on 16 vCPUs (AMD EPYC)"}, {"method": "r²SCANh", "program": "our DFT code", "values": {"volume": 18.61, "a": 8.893, "c": 6.588}, "minus_measured": {"volume": 0.41, "a": 0.082, "c": 0.025}, "volume_above_measured_percent": 2.3, "vCPU_hours": 0.84, "longest_run": "Our DFT code, r²SCAN single point with band energies (28 atoms, 16 k-points, bands at 59 k-points): 95 s on 4 vCPUs (Intel Xeon Platinum 8375C)"}]}, "without_a_value": [{"methods": ["r²SCAN-L in VASP"], "why": "Our set-up doesn't run it."}, {"methods": ["OFR2 in VASP"], "why": "Our set-up doesn't run it."}]}